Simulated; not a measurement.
{"formula": "CuAs2O4", "space_group": "P4_2/mbc", "property": "cell", "units": {"volume": "Å³ per atom", "a": "Å", "c": "Å"}, "notes": ["The measured volume is a single paper's, mostly at room temperature, and other papers' can differ from it by 1 or 2%.", "A calculated cell leaves out zero-point and thermal expansion, unless its method names them.", "The starting structure is a measured one from the Crystallography Open Database, with 28 atoms in the primitive cell.", "The ground states with a U are in r²SCAN+U (U = 3 eV on Cu).", "Each ground state has the lowest of a few collinear magnetic orders, which needn't be the real crystal's.", "A method without structure_from relaxed the crystal itself. Its time sums all of its runs on this crystal, with any search of magnetic orders. A method with structure_from starts from that ground state, whose runs its time leaves out, and so does one with relaxed_again_from, which then relaxes the crystal by its own method. Runs on elements and free atoms, which many crystals share, are mostly left out too. Machines differ, so like runs' times can differ severalfold. K-points are counted before symmetry."], "measured": [{"quantity": "volume", "value": 14.69, "conditions": "at an unlisted temperature", "source": "Pertlik, Mineralogy and Petrology, 1975; COD 9009582"}, {"quantity": "a", "value": 8.592, "conditions": "at an unlisted temperature", "source": "Pertlik, Mineralogy and Petrology, 1975; COD 9009582"}, {"quantity": "c", "value": 5.573, "conditions": "at an unlisted temperature", "source": "Pertlik, Mineralogy and Petrology, 1975; COD 9009582"}], "calculated": {"the local density approximation": [{"method": "LDA", "program": "our DFT code", "values": {"volume": 13.98, "a": 8.43, "c": 5.506}, "minus_measured": {"volume": -0.71, "a": -0.162, "c": -0.067}, "volume_above_measured_percent": -4.9, "magnetic_order": "antiferromagnetic, undecided", "vCPU_hours": 3.0, "longest_run": "Our DFT code, LDA single point with band energies (56 atoms, 64 k-points, bands at 66 k-points, spin-polarised): 2.2 min on 16 vCPUs (Intel Xeon)"}], "GGAs": [{"method": "AM05", "program": "VASP 6.6.1", "values": {"volume": 16.17, "a": 9.006, "c": 5.584}, "minus_measured": {"volume": 1.48, "a": 0.414, "c": 0.011}, "volume_above_measured_percent": 10.1, "magnetic_order": "antiferromagnetic, undecided"}, {"method": "BLYP", "program": "our DFT code", "caution": "Some of these results are doubtful; see the notes after them.", "values": {"volume": 20.2, "a": 9.923, "c": 5.744}, "minus_measured": {"volume": 5.51, "a": 1.331, "c": 0.171}, "volume_above_measured_percent": 37.5, "magnetic_order": "antiferromagnetic", "vCPU_hours": 3.6, "longest_run": "Our DFT code, BLYP relaxation (56 atoms, 3×3×3 k-mesh, spin-polarised, 10 steps): 1.8 min on 16 vCPUs (AMD EPYC)", "notes_on_the_results": {"notes": ["Its relaxation moved far from the starting structure, so its bonding may differ from the real crystal's."]}}, {"method": "PBE", "program": "our DFT code", "values": {"volume": 16.93, "a": 9.164, "c": 5.645}, "minus_measured": {"volume": 2.24, "a": 0.572, "c": 0.072}, "volume_above_measured_percent": 15.2, "magnetic_order": "antiferromagnetic", "vCPU_hours": 3.2, "longest_run": "Our DFT code, PBE relaxation (28 atoms, 54 k-points, spin-polarised, 9 steps): 2.4 min on 16 vCPUs (Intel Xeon)"}, {"method": "PBEsol", "program": "our DFT code", "values": {"volume": 15.0, "a": 8.69, "c": 5.563}, "minus_measured": {"volume": 0.31, "a": 0.098, "c": -0.01}, "volume_above_measured_percent": 2.1, "magnetic_order": "antiferromagnetic", "vCPU_hours": 4.2, "longest_run": "Our DFT code, PBEsol single point with band energies (56 atoms, 64 k-points, bands at 66 k-points, spin-polarised): 5.0 min on 16 vCPUs (AMD EPYC)"}, {"method": "revPBE", "program": "our DFT code", "caution": "Some of these results are doubtful; see the notes after them.", "values": {"volume": 23.85, "a": 10.823, "c": 5.701}, "minus_measured": {"volume": 9.16, "a": 2.231, "c": 0.128}, "volume_above_measured_percent": 62.3, "magnetic_order": "antiferromagnetic", "vCPU_hours": 3.9, "longest_run": "Our DFT code, revPBE relaxation (56 atoms, 16 k-points, spin-polarised, 13 steps): 2.8 min on 16 vCPUs (Intel Xeon)", "notes_on_the_results": {"notes": ["Its relaxation moved far from the starting structure, so its bonding may differ from the real crystal's."]}}, {"method": "RPBE", "program": "our DFT code", "caution": "Some of these results are doubtful; see the notes after them.", "values": {"volume": 22.91, "a": 10.594, "c": 5.717}, "minus_measured": {"volume": 8.22, "a": 2.002, "c": 0.144}, "volume_above_measured_percent": 56.0, "magnetic_order": "antiferromagnetic", "vCPU_hours": 3.0, "longest_run": "Our DFT code, RPBE single point (28 atoms, 24 k-points, spin-polarised, light settings): 89 s on 4 vCPUs (Intel Xeon)", "notes_on_the_results": {"notes": ["Its relaxation moved far from the starting structure, so its bonding may differ from the real crystal's."]}}], "GGAs with dispersion forces": [{"method": "BEEF-vdW", "program": "VASP 6.6.1", "values": {"volume": 17.07, "a": 9.166, "c": 5.688}, "minus_measured": {"volume": 2.38, "a": 0.574, "c": 0.115}, "volume_above_measured_percent": 16.2, "magnetic_order": "antiferromagnetic"}, {"method": "optB86b-vdW", "program": "VASP 6.6.1", "values": {"volume": 14.94, "a": 8.652, "c": 5.588}, "minus_measured": {"volume": 0.25, "a": 0.06, "c": 0.015}, "volume_above_measured_percent": 1.7, "magnetic_order": "ferromagnetic, undecided"}, {"method": "optB88-vdW", "program": "VASP 6.6.1", "values": {"volume": 15.15, "a": 8.687, "c": 5.622}, "minus_measured": {"volume": 0.46, "a": 0.095, "c": 0.049}, "volume_above_measured_percent": 3.1, "magnetic_order": "ferromagnetic, undecided"}, {"method": "PBE+D3", "program": "our DFT code", "values": {"volume": 15.16, "a": 8.698, "c": 5.612}, "minus_measured": {"volume": 0.47, "a": 0.106, "c": 0.039}, "volume_above_measured_percent": 3.2, "magnetic_order": "antiferromagnetic", "vCPU_hours": 3.5, "longest_run": "Our DFT code, PBE+D3 single point with band energies (56 atoms, 64 k-points, bands at 52 k-points, spin-polarised): 3.3 min on 16 vCPUs (AMD EPYC)"}, {"method": "rev-vdW-DF2", "program": "VASP 6.6.1", "values": {"volume": 15.12, "a": 8.693, "c": 5.601}, "minus_measured": {"volume": 0.43, "a": 0.101, "c": 0.028}, "volume_above_measured_percent": 2.9, "magnetic_order": "ferromagnetic, undecided"}, {"method": "revPBE+D3", "program": "our DFT code", "values": {"volume": 14.91, "a": 8.63, "c": 5.607}, "minus_measured": {"volume": 0.22, "a": 0.038, "c": 0.034}, "volume_above_measured_percent": 1.5, "magnetic_order": "ferromagnetic, undecided", "vCPU_hours": 3.1, "longest_run": "Our DFT code, revPBE+D3 relaxation (56 atoms, 64 k-points, spin-polarised, 4 steps): 99 s on 16 vCPUs (AMD EPYC)"}, {"method": "rVV10", "program": "VASP 6.6.1", "values": {"volume": 15.4, "a": 8.692, "c": 5.705}, "minus_measured": {"volume": 0.71, "a": 0.1, "c": 0.132}, "volume_above_measured_percent": 4.8, "magnetic_order": "antiferromagnetic, undecided"}, {"method": "vdW-DF-cx", "program": "VASP 6.6.1", "values": {"volume": 14.75, "a": 8.617, "c": 5.561}, "minus_measured": {"volume": 0.06, "a": 0.025, "c": -0.012}, "volume_above_measured_percent": 0.4, "magnetic_order": "ferromagnetic, undecided"}, {"method": "vdW-DF2", "program": "VASP 6.6.1", "values": {"volume": 16.87, "a": 9.015, "c": 5.812}, "minus_measured": {"volume": 2.18, "a": 0.423, "c": 0.239}, "volume_above_measured_percent": 14.8, "magnetic_order": "antiferromagnetic"}, {"method": "vdW-DF3-opt2", "program": "VASP 6.6.1", "values": {"volume": 14.94, "a": 8.649, "c": 5.592}, "minus_measured": {"volume": 0.25, "a": 0.057, "c": 0.019}, "volume_above_measured_percent": 1.7, "magnetic_order": "ferromagnetic, undecided"}], "meta-GGAs": [{"method": "LAK", "program": "VASP 6.6.1", "values": {"volume": 15.37, "a": 8.756, "c": 5.614}, "minus_measured": {"volume": 0.68, "a": 0.164, "c": 0.041}, "volume_above_measured_percent": 4.6, "magnetic_order": "ferromagnetic, undecided"}, {"method": "MS2", "program": "VASP 6.6.1", "values": {"volume": 15.08, "a": 8.749, "c": 5.515}, "minus_measured": {"volume": 0.39, "a": 0.157, "c": -0.058}, "volume_above_measured_percent": 2.6, "magnetic_order": "ferromagnetic"}, {"method": "revTPSS", "program": "VASP 6.6.1", "values": {"volume": 15.27, "a": 8.77, "c": 5.558}, "minus_measured": {"volume": 0.58, "a": 0.178, "c": -0.015}, "volume_above_measured_percent": 3.9, "magnetic_order": "ferromagnetic, undecided"}, {"method": "r²SCAN", "program": "our DFT code", "values": {"volume": 14.93, "a": 8.683, "c": 5.543}, "minus_measured": {"volume": 0.24, "a": 0.091, "c": -0.03}, "volume_above_measured_percent": 1.6, "magnetic_order": "ferromagnetic", "vCPU_hours": 1.6, "longest_run": "Our DFT code, r²SCAN relaxation (56 atoms, 64 k-points, spin-polarised, 6 steps): 90 s on 16 vCPUs (AMD EPYC)"}, {"method": "r²SCAN", "program": "VASP 6.6.1", "values": {"volume": 14.96, "a": 8.69, "c": 5.546}, "minus_measured": {"volume": 0.27, "a": 0.098, "c": -0.027}, "volume_above_measured_percent": 1.8, "magnetic_order": "ferromagnetic, undecided"}, {"method": "r²SCAN+D3", "program": "our DFT code", "values": {"volume": 14.5, "a": 8.568, "c": 5.528}, "minus_measured": {"volume": -0.19, "a": -0.024, "c": -0.045}, "volume_above_measured_percent": -1.3, "magnetic_order": "ferromagnetic", "vCPU_hours": 1.9, "longest_run": "Our DFT code, r²SCAN+D3 relaxation (56 atoms, 64 k-points, spin-polarised, 5 steps): 1.7 min on 16 vCPUs (Intel Xeon)"}, {"method": "r²SCAN+D4", "program": "our DFT code", "values": {"volume": 14.54, "a": 8.581, "c": 5.53}, "minus_measured": {"volume": -0.15, "a": -0.011, "c": -0.043}, "volume_above_measured_percent": -1.0, "magnetic_order": "ferromagnetic", "vCPU_hours": 2.3, "longest_run": "Our DFT code, r²SCAN+D4 relaxation (56 atoms, 64 k-points, spin-polarised, 5 steps): 2.8 min on 16 vCPUs (Intel Xeon)"}, {"method": "r²SCAN+rVV10", "program": "our DFT code", "values": {"volume": 14.42, "a": 8.548, "c": 5.526}, "minus_measured": {"volume": -0.27, "a": -0.044, "c": -0.047}, "volume_above_measured_percent": -1.9, "magnetic_order": "ferromagnetic", "vCPU_hours": 2.2, "longest_run": "Our DFT code, r²SCAN+rVV10 single point (56 atoms, 64 k-points, spin-polarised): 1.7 min on 16 vCPUs (Intel Xeon)"}, {"method": "SCAN", "program": "VASP 6.6.1", "values": {"volume": 14.73, "a": 8.626, "c": 5.544}, "minus_measured": {"volume": 0.04, "a": 0.034, "c": -0.029}, "volume_above_measured_percent": 0.3, "magnetic_order": "ferromagnetic, undecided"}, {"method": "r²SCAN, at 300 K with vibrations", "program": "Our DFT code; the learned potential PET-OMat; the learned potential PET-MAD", "structure_from": "r²SCAN", "calculation": "quasi-harmonic phonons", "magnetic_order_of_its_ground_state": "ferromagnetic", "caution": "Some of these results are doubtful; see the notes after them.", "values": {"volume": 15.23}, "details": {"volume": "and 14.93 without them"}, "minus_measured": {"volume": 0.54}, "vCPU_hours": 45, "longest_run": "Our DFT code, r²SCAN single point (56 atoms, 32 k-points, spin-polarised): 6.6 min on 16 vCPUs (Intel Xeon)", "notes_on_the_results": {"notes": ["In DFT the crystal is stable at the wavevectors that were calculated, at the volume that it has at rest. But in the learned potential PET-OMat, which relaxes the structure in place of DFT, the crystal has an imaginary mode of 21i cm⁻¹ at rest or under a slight strain."]}}], "functionals with a Hubbard U": [{"method": "r²SCAN+U", "program": "our DFT code", "values": {"volume": 14.83, "a": 8.648, "c": 5.553}, "minus_measured": {"volume": 0.14, "a": 0.056, "c": -0.02}, "volume_above_measured_percent": 0.9, "magnetic_order": "ferromagnetic, undecided", "vCPU_hours": 2.3, "longest_run": "Our DFT code, r²SCAN+U search for the lowest filling of the orbitals (28 atoms, 8 k-points, spin-polarised, light settings): 5.3 min on 4 vCPUs (Intel Xeon)"}], "hybrid functionals": [{"method": "B3LYP", "program": "our DFT code", "values": {"volume": 17.02, "a": 9.199, "c": 5.631}, "minus_measured": {"volume": 2.33, "a": 0.607, "c": 0.058}, "volume_above_measured_percent": 15.8, "magnetic_order": "ferromagnetic, undecided", "vCPU_hours": 12, "longest_run": "Our DFT code, B3LYP single point (56 atoms, 4 k-points, spin-polarised): 8.0 min on 32 vCPUs (Intel Xeon)"}, {"method": "HSE06", "program": "our DFT code", "values": {"volume": 15.67, "a": 8.883, "c": 5.562}, "minus_measured": {"volume": 0.98, "a": 0.291, "c": -0.011}, "volume_above_measured_percent": 6.7, "magnetic_order": "ferromagnetic, undecided", "vCPU_hours": 11, "longest_run": "Our DFT code, HSE06 single point (56 atoms, 4 k-points, spin-polarised): 8.5 min on 32 vCPUs (Intel Xeon)"}, {"method": "HSE06+D3", "program": "our DFT code", "values": {"volume": 14.39, "a": 8.537, "c": 5.527}, "minus_measured": {"volume": -0.3, "a": -0.055, "c": -0.046}, "volume_above_measured_percent": -2.1, "magnetic_order": "ferromagnetic, undecided", "vCPU_hours": 13, "longest_run": "Our DFT code, HSE06+D3 single point (56 atoms, 4 k-points, spin-polarised): 13 min on 32 vCPUs (Intel Xeon)"}, {"method": "HSEsol", "program": "our DFT code", "values": {"volume": 14.56, "a": 8.603, "c": 5.508}, "minus_measured": {"volume": -0.13, "a": 0.011, "c": -0.065}, "volume_above_measured_percent": -0.9, "magnetic_order": "ferromagnetic, undecided", "vCPU_hours": 26, "longest_run": "Our DFT code, HSEsol relaxation (56 atoms, 4 k-points, spin-polarised, 8 steps): 22 min on 32 vCPUs (AMD EPYC)"}, {"method": "PBE0", "program": "our DFT code", "values": {"volume": 15.58, "a": 8.856, "c": 5.561}, "minus_measured": {"volume": 0.89, "a": 0.264, "c": -0.012}, "volume_above_measured_percent": 6.0, "magnetic_order": "ferromagnetic, undecided", "vCPU_hours": 12, "longest_run": "Our DFT code, PBE0 single point (56 atoms, 4 k-points, spin-polarised): 8.7 min on 32 vCPUs (AMD EPYC)"}, {"method": "r²SCAN0", "program": "our DFT code", "values": {"volume": 14.59, "a": 8.608, "c": 5.514}, "minus_measured": {"volume": -0.1, "a": 0.016, "c": -0.059}, "volume_above_measured_percent": -0.7, "magnetic_order": "ferromagnetic, undecided", "vCPU_hours": 10, "longest_run": "Our DFT code, r²SCAN0 single point (56 atoms, 4 k-points, spin-polarised): 5.7 min on 32 vCPUs (Intel Xeon)"}, {"method": "r²SCANh", "program": "our DFT code", "values": {"volume": 14.8, "a": 8.657, "c": 5.531}, "minus_measured": {"volume": 0.11, "a": 0.065, "c": -0.042}, "volume_above_measured_percent": 0.8, "magnetic_order": "ferromagnetic, undecided", "vCPU_hours": 7.7, "longest_run": "Our DFT code, PBEsol+U search for the lowest filling of the orbitals (28 atoms, 8 k-points, spin-polarised, light settings): 4.4 min on 4 vCPUs (Intel Xeon)"}]}, "without_a_value": [{"methods": ["r²SCAN-L in VASP"], "why": "Our set-up doesn't run it."}, {"methods": ["OFR2 in VASP"], "why": "Our set-up doesn't run it."}, {"methods": ["AFQMC on the volume, on r²SCAN in our DFT code"], "why": "Our set-up doesn't run it: As it's set up here, AFQMC walks closed shells at one k-point, so it takes only an insulator without moments, and this crystal isn't one."}]}